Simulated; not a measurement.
{"formula": "In", "space_group": "I4/mmm", "property": "thermal expansion", "units": {"linear thermal expansion": "10⁻⁶/K"}, "notes": ["The starting structure is a measured one from the Crystallography Open Database, with 1 atom in the primitive cell.", "A method without structure_from relaxed the crystal itself. Its time sums all of its runs on this crystal, with any search of magnetic orders. A method with structure_from starts from that ground state, whose runs its time leaves out, and so does one with relaxed_again_from, which then relaxes the crystal by its own method. Runs on elements and free atoms, which many crystals share, are mostly left out too. Machines differ, so like runs' times can differ severalfold. K-points are counted before symmetry."], "measured": [{"quantity": "linear thermal expansion", "value": 32, "conditions": "at 293 K, from a compilation of the literature, on a polycrystal", "source": "assessed by Corruccini and Gniewek, NBS Monograph 29, 1961"}], "calculated": {"GGAs": [{"method": "PBEsol, quasi-harmonic to first order, at 300 K, on the crystal relaxed again in that", "program": "The DFT code; the learned potential PET-OMAD; the learned potential PET-MAD; the learned potential PET-OMat", "relaxed_again_from": "r²SCAN", "calculation": "quasi-harmonic phonons", "qualified_as": {"linear thermal expansion": "a mean over directions"}, "notes": ["Learned potentials only chose its wavevectors and screened its stability.", "This first-order formula was chosen here over the full quasi-harmonic one because it matched measured expansions better, and this crystal may have been among those compared."], "values": {"linear thermal expansion": 29.8}, "minus_measured": {"linear thermal expansion": -2.2}, "vCPU_hours": 1.4, "longest_run": "PBEsol single point (4 atoms, 2,000 k-points): 56 s on 4 vCPUs (Intel Xeon)", "notes_on_the_results": {"notes": ["The crystal is stable throughout the zone in the learned potential PET-OMAD, on a structure that the potential relaxed and DFT didn't. But in the learned potentials PET-MAD and PET-OMat, which relax the structure in place of DFT, the crystal has imaginary modes of 8i and 17i cm⁻¹ at rest or under a slight strain."]}}], "meta-GGAs": [{"method": "r²SCAN, quasi-harmonic to first order, at 300 K", "program": "The DFT code; the learned potential PET-OMAD; the learned potential PET-MAD; the learned potential PET-OMat", "structure_from": "r²SCAN", "calculation": "quasi-harmonic phonons", "qualified_as": {"linear thermal expansion": "a mean over directions"}, "notes": ["Learned potentials only chose its wavevectors and screened its stability.", "This first-order formula was chosen here over the full quasi-harmonic one because it matched measured expansions better, and this crystal may have been among those compared."], "caution": "Some of these results are doubtful; see the notes after them.", "values": {"linear thermal expansion": 36.5}, "minus_measured": {"linear thermal expansion": 4.5}, "vCPU_hours": 7.2, "longest_run": "r²SCAN single point (8 atoms, 144 k-points): 2.0 min on 4 vCPUs (Intel Xeon)", "notes_on_the_results": {"notes": ["The crystal is stable throughout the zone in the learned potentials PET-OMAD and PET-MAD, on structures that the potentials relaxed and DFT didn't. But in the learned potential PET-OMat, which relaxes the structure in place of DFT, the crystal has an imaginary mode of 21i cm⁻¹ at rest or under a slight strain."]}}]}, "without_a_value": [{"methods": ["quasi-harmonic phonons in a learned potential (potential: PET-MAD), on r²SCAN", "quasi-harmonic phonons in a learned potential (potential: PET-OMAD), on r²SCAN"], "why": "It ran, and gave no value of this that we count. Its report says: The expansion isn't settled, since some modes change so steeply with strain that the approximation fails by 300 K, as it does near a soft mode or in a very anharmonic crystal."}, {"methods": ["quasi-harmonic phonons in a learned potential (potential: PET-OMat), on r²SCAN"], "why": "It ran, and gave no value of this that we count. Its report says: Thermal expansion, quasi-harmonic to first order, in the learned potential PET-OMat, which learned PBE: not settled, since on a structure that the potential relaxed and DFT didn't, the crystal's phonons, averaged over its pulls and pushes, have an imaginary mode of 20i cm⁻¹ at q = (0.48, 0.02, 0.44). It may be unstable, or turn so under a slight strain, but a potential can also invent such a mode."}]}